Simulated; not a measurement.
{"formula": "NdGaO3", "space_group": "Pnma", "property": "stiffness", "units": {"bulk modulus": "GPa"}, "notes": ["Crystals usually soften as they warm, so a modulus that is measured at room temperature tends to lie below the true one at 0 K.", "The starting structure is a measured one from the Crystallography Open Database, with 20 atoms in the primitive cell.", "Our PAW files hold the 4f electrons of Nd in the core, as those of a trivalent ion, so its 4f moments and levels are left out unless a method treats that shell by name.", "A method without structure_from relaxed the crystal itself. Its time sums all of its runs on this crystal, with any search of magnetic orders. A method with structure_from starts from that ground state, whose runs its time leaves out, and so does one with relaxed_again_from, which then relaxes the crystal by its own method. Runs on elements and free atoms, which many crystals share, are mostly left out too. Machines differ, so like runs' times can differ severalfold. K-points are counted before symmetry."], "measured": [{"quantity": "bulk modulus", "value": 177, "conditions": "from the unit cell's compression", "source": "quoted by Ardit, Journal of Physics and Chemistry of Solids, 2015"}], "calculated": {"hybrid functionals": [{"method": "B3LYP", "program": "dft", "structure_from": "B3LYP", "calculation": "small strains in a hybrid", "notes": ["The DFT code strained the relaxed crystal in B3LYP. Its stresses are corrected for a coarse k-mesh by runs of r²SCAN."], "values": {"bulk modulus": 172}, "minus_measured": {"bulk modulus": -5}, "vCPU_hours": 4.2, "longest_run": "B3LYP relaxation in a fixed cell for the elastic constants (20 atoms, 18 k-points, 4 steps): 3.0 min on 16 vCPUs (Intel Xeon)"}, {"method": "HSE06", "program": "dft", "structure_from": "HSE06", "calculation": "small strains in HSE06", "notes": ["The DFT code strained the relaxed crystal in HSE06. Its stresses are corrected for a coarse k-mesh by runs of r²SCAN."], "values": {"bulk modulus": 186}, "minus_measured": {"bulk modulus": 9}, "vCPU_hours": 4.5, "longest_run": "HSE06 relaxation in a fixed cell for the elastic constants (20 atoms, 18 k-points, 4 steps): 3.6 min on 16 vCPUs (Intel Xeon)"}, {"method": "HSE06+D3", "program": "dft", "structure_from": "HSE06+D3", "calculation": "small strains in HSE06", "notes": ["The DFT code strained the relaxed crystal in HSE06+D3. Its stresses are corrected for a coarse k-mesh by runs of r²SCAN+rVV10."], "values": {"bulk modulus": 197}, "minus_measured": {"bulk modulus": 20}, "vCPU_hours": 4.3, "longest_run": "HSE06+D3 relaxation in a fixed cell for the elastic constants (20 atoms, 18 k-points, 4 steps): 3.0 min on 16 vCPUs (Intel Xeon)"}, {"method": "HSEsol", "program": "dft", "structure_from": "HSEsol", "calculation": "small strains in a hybrid", "notes": ["The DFT code strained the relaxed crystal in HSEsol. Its stresses are corrected for a coarse k-mesh by runs of r²SCAN."], "values": {"bulk modulus": 199}, "minus_measured": {"bulk modulus": 22}, "vCPU_hours": 7.3, "longest_run": "HSEsol relaxation in a fixed cell for the elastic constants (20 atoms, 18 k-points, 6 steps): 6.0 min on 16 vCPUs (AMD EPYC)"}, {"method": "PBE0", "program": "dft", "structure_from": "PBE0", "calculation": "small strains in a hybrid", "notes": ["The DFT code strained the relaxed crystal in PBE0. Its stresses are corrected for a coarse k-mesh by runs of r²SCAN."], "values": {"bulk modulus": 187}, "minus_measured": {"bulk modulus": 10}, "vCPU_hours": 5.0, "longest_run": "PBE0 relaxation in a fixed cell for the elastic constants (20 atoms, 18 k-points, 4 steps): 3.8 min on 16 vCPUs (Intel Xeon)"}, {"method": "r²SCAN0", "program": "dft", "structure_from": "r²SCAN0", "calculation": "small strains in a hybrid", "notes": ["The DFT code strained the relaxed crystal in r²SCAN0. Its stresses are corrected for a coarse k-mesh by runs of r²SCAN."], "values": {"bulk modulus": 202}, "minus_measured": {"bulk modulus": 25}, "vCPU_hours": 5.9, "longest_run": "r²SCAN0 relaxation in a fixed cell for the elastic constants (20 atoms, 18 k-points, 3 steps): 3.8 min on 16 vCPUs (Intel Xeon)"}, {"method": "r²SCANh", "program": "dft", "structure_from": "r²SCANh", "calculation": "small strains in a hybrid", "notes": ["The DFT code strained the relaxed crystal in r²SCANh. Its stresses are corrected for a coarse k-mesh by runs of r²SCAN."], "values": {"bulk modulus": 193}, "minus_measured": {"bulk modulus": 16}, "vCPU_hours": 3.7, "longest_run": "r²SCANh relaxation in a fixed cell for the elastic constants (20 atoms, 18 k-points, 3 steps): 3.6 min on 16 vCPUs (AMD EPYC)"}]}}